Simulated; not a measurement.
{"formula": "Cs2ZnGe3Te8", "space_group": "P2_12_12_1", "property": "cell", "units": {"volume": "Å³ per atom", "a": "Å", "b": "Å", "c": "Å"}, "notes": ["The measured volume is a single paper's, mostly at room temperature, and other papers' can differ from it by 1 or 2%.", "A calculated cell leaves out zero-point and thermal expansion, unless its method names them.", "The starting structure is a measured one from the Crystallography Open Database, with 56 atoms in the primitive cell.", "A method without structure_from relaxed the crystal itself. Its time sums all of its runs on this crystal, with any search of magnetic orders. A method with structure_from starts from that ground state, whose runs its time leaves out, and so does one with relaxed_again_from, which then relaxes the crystal by its own method. Runs on elements and free atoms, which many crystals share, are mostly left out too. Machines differ, so like runs' times can differ severalfold. K-points are counted before symmetry."], "caution": "Some of these results are doubtful; see the notes after them.", "measured": [{"quantity": "volume", "value": 35.86, "conditions": "at an unlisted temperature", "source": "Morris et al., Chemistry of Materials, 2013; COD 4001808"}, {"quantity": "a", "value": 8.134, "conditions": "at an unlisted temperature", "source": "Morris et al., Chemistry of Materials, 2013; COD 4001808"}, {"quantity": "b", "value": 13.114, "conditions": "at an unlisted temperature", "source": "Morris et al., Chemistry of Materials, 2013; COD 4001808"}, {"quantity": "c", "value": 18.826, "conditions": "at an unlisted temperature", "source": "Morris et al., Chemistry of Materials, 2013; COD 4001808"}], "calculated": {"the local density approximation": [{"method": "LDA", "program": "our DFT code", "values": {"volume": 33.18, "a": 7.993, "b": 12.628, "c": 18.409}, "minus_measured": {"volume": -2.68, "a": -0.141, "b": -0.486, "c": -0.417}, "volume_above_measured_percent": -7.5, "vCPU_hours": 4.3, "longest_run": "Our DFT code, LDA relaxation (56 atoms, 12 k-points, 11 steps): 6.5 min on 16 vCPUs (Intel Xeon)"}], "GGAs": [{"method": "AM05", "program": "VASP 6.6.1", "values": {"volume": 38.3, "a": 8.201, "b": 13.966, "c": 18.726}, "minus_measured": {"volume": 2.44, "a": 0.067, "b": 0.852, "c": -0.1}, "volume_above_measured_percent": 6.8}, {"method": "BLYP", "program": "our DFT code", "caution": "Some of these results are doubtful; see the notes after them.", "values": {"volume": 49.39}, "minus_measured": {"volume": 13.53}, "volume_above_measured_percent": 37.7, "vCPU_hours": 6.3, "longest_run": "Our DFT code, BLYP single point with band energies (56 atoms, 8 k-points, bands at 48 k-points): 7.6 min on 16 vCPUs (Intel Xeon)"}, {"method": "PBE", "program": "VASP 6.6.1", "values": {"volume": 39.81, "a": 8.315, "b": 14.109, "c": 19.006}, "minus_measured": {"volume": 3.95, "a": 0.181, "b": 0.995, "c": 0.18}, "volume_above_measured_percent": 11.0}, {"method": "PBE", "program": "our DFT code", "values": {"volume": 39.86, "a": 8.313, "b": 14.121, "c": 19.014}, "minus_measured": {"volume": 4.0, "a": 0.179, "b": 1.007, "c": 0.188}, "volume_above_measured_percent": 11.1, "vCPU_hours": 3.1, "longest_run": "Our DFT code, PBE relaxation (56 atoms, 12 k-points, 11 steps): 2.5 min on 16 vCPUs (AMD EPYC)"}, {"method": "PBEsol", "program": "our DFT code", "values": {"volume": 34.84, "a": 8.105, "b": 12.918, "c": 18.635}, "minus_measured": {"volume": -1.02, "a": -0.029, "b": -0.196, "c": -0.191}, "volume_above_measured_percent": -2.8, "vCPU_hours": 4.1, "longest_run": "Our DFT code, PBEsol relaxation (56 atoms, 12 k-points, 11 steps): 5.6 min on 16 vCPUs (Intel Xeon)"}, {"method": "PBEsol", "program": "VASP 6.6.1", "values": {"volume": 34.94, "a": 8.145, "b": 12.887, "c": 18.644}, "minus_measured": {"volume": -0.92, "a": 0.011, "b": -0.227, "c": -0.182}, "volume_above_measured_percent": -2.6}, {"method": "revPBE", "program": "our DFT code", "caution": "Some of these results are doubtful; see the notes after them.", "values": {"volume": 48.45}, "minus_measured": {"volume": 12.59}, "volume_above_measured_percent": 35.1, "vCPU_hours": 5.6, "longest_run": "Our DFT code, revPBE single point with band energies (56 atoms, 8 k-points, bands at 48 k-points): 6.2 min on 16 vCPUs (Intel Xeon)"}, {"method": "RPBE", "program": "our DFT code", "caution": "Some of these results are doubtful; see the notes after them.", "values": {"volume": 48.56}, "minus_measured": {"volume": 12.7}, "volume_above_measured_percent": 35.4, "vCPU_hours": 7.0, "longest_run": "Our DFT code, RPBE single point with band energies (56 atoms, 8 k-points, bands at 48 k-points): 6.5 min on 16 vCPUs (Intel Xeon)"}], "GGAs with dispersion forces": [{"method": "BEEF-vdW", "program": "VASP 6.6.1", "values": {"volume": 40.86, "a": 8.39, "b": 14.112, "c": 19.325}, "minus_measured": {"volume": 5.0, "a": 0.256, "b": 0.998, "c": 0.499}, "volume_above_measured_percent": 13.9}, {"method": "optB86b-vdW", "program": "VASP 6.6.1", "values": {"volume": 35.78, "a": 8.167, "b": 13.029, "c": 18.829}, "minus_measured": {"volume": -0.08, "a": 0.033, "b": -0.085, "c": 0.003}, "volume_above_measured_percent": -0.2}, {"method": "optB88-vdW", "program": "VASP 6.6.1", "values": {"volume": 36.7, "a": 8.225, "b": 13.17, "c": 18.971}, "minus_measured": {"volume": 0.84, "a": 0.091, "b": 0.056, "c": 0.145}, "volume_above_measured_percent": 2.3}, {"method": "PBE+D3", "program": "our DFT code", "values": {"volume": 35.11, "a": 8.128, "b": 12.923, "c": 18.721}, "minus_measured": {"volume": -0.75, "a": -0.006, "b": -0.191, "c": -0.105}, "volume_above_measured_percent": -2.1, "vCPU_hours": 4.2, "longest_run": "Our DFT code, PBE+D3 relaxation (56 atoms, 12 k-points, 10 steps): 6.3 min on 16 vCPUs (Intel Xeon)"}, {"method": "rev-vdW-DF2", "program": "VASP 6.6.1", "values": {"volume": 36.02, "a": 8.183, "b": 13.067, "c": 18.866}, "minus_measured": {"volume": 0.16, "a": 0.049, "b": -0.047, "c": 0.04}, "volume_above_measured_percent": 0.5}, {"method": "revPBE+D3", "program": "our DFT code", "values": {"volume": 34.58, "a": 8.094, "b": 12.826, "c": 18.657}, "minus_measured": {"volume": -1.28, "a": -0.04, "b": -0.288, "c": -0.169}, "volume_above_measured_percent": -3.6, "vCPU_hours": 4.9, "longest_run": "Our DFT code, revPBE+D3 relaxation (56 atoms, 12 k-points, 10 steps): 5.7 min on 16 vCPUs (Intel Xeon)"}, {"method": "rVV10", "program": "VASP 6.6.1", "values": {"volume": 37.06, "a": 8.255, "b": 13.166, "c": 19.094}, "minus_measured": {"volume": 1.2, "a": 0.121, "b": 0.052, "c": 0.268}, "volume_above_measured_percent": 3.3}, {"method": "vdW-DF-cx", "program": "VASP 6.6.1", "values": {"volume": 35.05, "a": 8.121, "b": 12.911, "c": 18.717}, "minus_measured": {"volume": -0.81, "a": -0.013, "b": -0.203, "c": -0.109}, "volume_above_measured_percent": -2.3}, {"method": "vdW-DF2", "program": "VASP 6.6.1", "values": {"volume": 41.46, "a": 8.505, "b": 13.851, "c": 19.709}, "minus_measured": {"volume": 5.6, "a": 0.371, "b": 0.737, "c": 0.883}, "volume_above_measured_percent": 15.6}, {"method": "vdW-DF3-opt2", "program": "VASP 6.6.1", "values": {"volume": 35.55, "a": 8.156, "b": 12.981, "c": 18.805}, "minus_measured": {"volume": -0.31, "a": 0.022, "b": -0.133, "c": -0.021}, "volume_above_measured_percent": -0.9}], "meta-GGAs": [{"method": "LAK", "program": "VASP 6.6.1", "values": {"volume": 40.21, "a": 8.395, "b": 13.817, "c": 19.412}, "minus_measured": {"volume": 4.35, "a": 0.261, "b": 0.703, "c": 0.586}, "volume_above_measured_percent": 12.1}, {"method": "MS2", "program": "VASP 6.6.1", "values": {"volume": 37.15, "a": 8.199, "b": 13.469, "c": 18.837}, "minus_measured": {"volume": 1.29, "a": 0.065, "b": 0.355, "c": 0.011}, "volume_above_measured_percent": 3.6}, {"method": "revTPSS", "program": "VASP 6.6.1", "values": {"volume": 37.01, "a": 8.212, "b": 13.373, "c": 18.87}, "minus_measured": {"volume": 1.15, "a": 0.078, "b": 0.259, "c": 0.044}, "volume_above_measured_percent": 3.2}, {"method": "r²SCAN", "program": "our DFT code", "values": {"volume": 38.28, "a": 8.253, "b": 13.649, "c": 19.028}, "minus_measured": {"volume": 2.42, "a": 0.119, "b": 0.535, "c": 0.202}, "volume_above_measured_percent": 6.7, "vCPU_hours": 5.2, "longest_run": "Our DFT code, r²SCAN relaxation (56 atoms, 12 k-points, 10 steps): 8.7 min on 16 vCPUs (Intel Xeon)"}, {"method": "r²SCAN", "program": "VASP 6.6.1", "values": {"volume": 38.25, "a": 8.252, "b": 13.644, "c": 19.023}, "minus_measured": {"volume": 2.39, "a": 0.118, "b": 0.53, "c": 0.197}, "volume_above_measured_percent": 6.7}, {"method": "r²SCAN+D3", "program": "our DFT code", "values": {"volume": 36.41, "a": 8.18, "b": 13.208, "c": 18.873}, "minus_measured": {"volume": 0.55, "a": 0.046, "b": 0.094, "c": 0.047}, "volume_above_measured_percent": 1.5, "vCPU_hours": 5.6, "longest_run": "Our DFT code, r²SCAN+D3 single point (56 atoms, 6 k-points, spin-polarised): 6.4 min on 16 vCPUs (Intel Xeon)"}, {"method": "r²SCAN+D4", "program": "our DFT code", "values": {"volume": 37.51, "a": 8.221, "b": 13.465, "c": 18.974}, "minus_measured": {"volume": 1.65, "a": 0.087, "b": 0.351, "c": 0.148}, "volume_above_measured_percent": 4.6, "vCPU_hours": 4.8, "longest_run": "Our DFT code, r²SCAN+D4 relaxation (56 atoms, 12 k-points, 11 steps): 6.2 min on 16 vCPUs (Intel Xeon)"}, {"method": "r²SCAN+rVV10", "program": "our DFT code", "values": {"volume": 36.12, "a": 8.167, "b": 13.139, "c": 18.851}, "minus_measured": {"volume": 0.26, "a": 0.033, "b": 0.025, "c": 0.025}, "volume_above_measured_percent": 0.7, "vCPU_hours": 5.2, "longest_run": "Our DFT code, r²SCAN+rVV10 single point with band energies (56 atoms, 12 k-points, bands at 40 k-points): 8.2 min on 16 vCPUs (Intel Xeon)"}, {"method": "SCAN", "program": "VASP 6.6.1", "values": {"volume": 37.28, "a": 8.213, "b": 13.429, "c": 18.928}, "minus_measured": {"volume": 1.42, "a": 0.079, "b": 0.315, "c": 0.102}, "volume_above_measured_percent": 4.0}], "hybrid functionals": [{"method": "B3LYP", "program": "our DFT code", "caution": "Some of these results are doubtful; see the notes after them.", "values": {"volume": 45.07}, "minus_measured": {"volume": 9.21}, "volume_above_measured_percent": 25.7, "vCPU_hours": 16, "longest_run": "Our DFT code, r²SCAN relaxation (56 atoms, 12 k-points, 10 steps): 8.7 min on 16 vCPUs (Intel Xeon)"}, {"method": "HSE06", "program": "our DFT code", "values": {"volume": 39.54, "a": 8.268, "b": 14.097, "c": 18.997}, "minus_measured": {"volume": 3.68, "a": 0.134, "b": 0.983, "c": 0.171}, "volume_above_measured_percent": 10.3, "vCPU_hours": 11, "longest_run": "Our DFT code, r²SCAN relaxation (56 atoms, 12 k-points, 10 steps): 8.7 min on 16 vCPUs (Intel Xeon)"}, {"method": "HSE06+D3", "program": "our DFT code", "values": {"volume": 33.92, "a": 8.05, "b": 12.743, "c": 18.517}, "minus_measured": {"volume": -1.94, "a": -0.084, "b": -0.371, "c": -0.309}, "volume_above_measured_percent": -5.4, "vCPU_hours": 11, "longest_run": "Our DFT code, r²SCAN+rVV10 relaxation (56 atoms, 32 k-points, 8 steps): 6.5 min on 16 vCPUs (Intel Xeon)"}, {"method": "HSEsol", "program": "our DFT code", "values": {"volume": 35.85, "a": 8.179, "b": 13.127, "c": 18.7}, "minus_measured": {"volume": -0.01, "a": 0.045, "b": 0.013, "c": -0.126}, "volume_above_measured_percent": 0.0, "vCPU_hours": 357, "longest_run": "Our DFT code, HSEsol single point with band energies, unfinished (56 atoms, 4 k-points, bands at 1 k-point): 10 h on 32 vCPUs (Intel Xeon)"}, {"method": "PBE0", "program": "our DFT code", "values": {"volume": 39.39, "a": 8.262, "b": 14.067, "c": 18.981}, "minus_measured": {"volume": 3.53, "a": 0.128, "b": 0.953, "c": 0.155}, "volume_above_measured_percent": 9.9, "vCPU_hours": 12, "longest_run": "Our DFT code, r²SCAN relaxation (56 atoms, 12 k-points, 10 steps): 8.7 min on 16 vCPUs (Intel Xeon)"}, {"method": "r²SCAN0", "program": "our DFT code", "values": {"volume": 38.25, "a": 8.228, "b": 13.747, "c": 18.941}, "minus_measured": {"volume": 2.39, "a": 0.094, "b": 0.633, "c": 0.115}, "volume_above_measured_percent": 6.7, "vCPU_hours": 12, "longest_run": "Our DFT code, r²SCAN relaxation (56 atoms, 12 k-points, 10 steps): 8.7 min on 16 vCPUs (Intel Xeon)"}, {"method": "r²SCANh", "program": "our DFT code", "values": {"volume": 38.26, "a": 8.245, "b": 13.687, "c": 18.987}, "minus_measured": {"volume": 2.4, "a": 0.111, "b": 0.573, "c": 0.161}, "volume_above_measured_percent": 6.7, "vCPU_hours": 12, "longest_run": "Our DFT code, r²SCAN relaxation (56 atoms, 12 k-points, 10 steps): 8.7 min on 16 vCPUs (Intel Xeon)"}]}, "without_a_value": [{"methods": ["HSE06 in VASP"], "why": "It gave no result. The cell is over our size limit for HSE06 in VASP, which counts its volume, electrons and k-points."}, {"methods": ["r²SCAN in ABINIT"], "why": "It gave no result. Our own script stopped ABINIT's run of band energies, because its log had been silent for 30 minutes. But ABINIT logs only the first k-point of such a run, so it was probably still working. That is listed as an error, though the stop was ours."}, {"methods": ["r²SCAN-L in VASP"], "why": "It gave no result. It was stopped before it finished."}, {"methods": ["OFR2 in VASP"], "why": "Our set-up doesn't run it."}], "notes_on_the_results": {"notes_on_several_methods": [{"methods": ["BLYP", "revPBE", "RPBE", "B3LYP"], "note": "Its relaxation moved far from the starting structure, so its bonding may differ from the real crystal's."}]}}